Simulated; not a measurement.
{"formula": "CuI", "space_group": "F-43m", "property": "sound and Debye temperature", "units": {"Debye temperature": "K"}, "notes": ["The starting structure is a measured one from the Crystallography Open Database, with 2 atoms in the primitive cell.", "A method without structure_from relaxed the crystal itself. Its time sums all of its runs on this crystal, with any search of magnetic orders. A method with structure_from starts from that ground state, whose runs its time leaves out, and so does one with relaxed_again_from, which then relaxes the crystal by its own method. Runs on elements and free atoms, which many crystals share, are mostly left out too. Machines differ, so like runs' times can differ severalfold. K-points are counted before symmetry."], "measured": [{"quantity": "Debye temperature", "value": 168, "conditions": "by adiabatic calorimetry, on a polycrystal", "source": "Vardeny et al., Physical Review B, 1978"}], "calculated": {"the local density approximation": [{"method": "LDA, from the elastic constants", "program": "our DFT code", "structure_from": "LDA", "calculation": "Christoffel's equation for sound", "values": {"Debye temperature": 194}, "minus_measured": {"Debye temperature": 26}, "vCPU_hours": 0.028, "longest_run": "Our DFT code, LDA relaxation in a fixed cell for the elastic constants (2 atoms, 7×7×7 k-mesh, 3 steps): 20 s on 4 vCPUs (Intel Xeon)"}], "GGAs": [{"method": "AM05, from the elastic constants", "program": "VASP 6.6.1", "structure_from": "AM05", "calculation": "Christoffel's equation for sound", "values": {"Debye temperature": 189}, "minus_measured": {"Debye temperature": 21}}, {"method": "BLYP, from the elastic constants", "program": "our DFT code", "structure_from": "BLYP", "calculation": "Christoffel's equation for sound", "values": {"Debye temperature": 173}, "minus_measured": {"Debye temperature": 5}, "vCPU_hours": 0.033, "longest_run": "Our DFT code, BLYP relaxation in a fixed cell for the elastic constants (2 atoms, 1,024 k-points, 3 steps): 15 s on 4 vCPUs (Intel Xeon)"}, {"method": "PBE, from the elastic constants", "program": "our DFT code", "structure_from": "PBE", "calculation": "Christoffel's equation for sound", "values": {"Debye temperature": 178}, "minus_measured": {"Debye temperature": 10}, "vCPU_hours": 0.011, "longest_run": "Our DFT code, PBE relaxation in a fixed cell for the elastic constants (2 atoms, 7×7×7 k-mesh, 3 steps): 5 s on 4 vCPUs (Intel Xeon)"}, {"method": "PBEsol, from the elastic constants", "program": "our DFT code", "structure_from": "PBEsol", "calculation": "Christoffel's equation for sound", "values": {"Debye temperature": 185}, "minus_measured": {"Debye temperature": 17}, "vCPU_hours": 0.013, "longest_run": "Our DFT code, PBEsol relaxation in a fixed cell for the elastic constants (2 atoms, 7×7×7 k-mesh, 3 steps): 6 s on 4 vCPUs (Intel Xeon)"}, {"method": "revPBE, from the elastic constants", "program": "our DFT code", "structure_from": "revPBE", "calculation": "Christoffel's equation for sound", "values": {"Debye temperature": 174}, "minus_measured": {"Debye temperature": 6}, "vCPU_hours": 0.013, "longest_run": "Our DFT code, revPBE relaxation in a fixed cell for the elastic constants (2 atoms, 7×7×7 k-mesh, 3 steps): 6 s on 4 vCPUs (Intel Xeon)"}, {"method": "RPBE, from the elastic constants", "program": "our DFT code", "structure_from": "RPBE", "calculation": "Christoffel's equation for sound", "values": {"Debye temperature": 172}, "minus_measured": {"Debye temperature": 4}, "vCPU_hours": 0.017, "longest_run": "Our DFT code, RPBE relaxation in a fixed cell for the elastic constants (2 atoms, 7×7×7 k-mesh, 3 steps): 8 s on 4 vCPUs (Intel Xeon)"}], "GGAs with dispersion forces": [{"method": "BEEF-vdW, from the elastic constants", "program": "VASP 6.6.1", "structure_from": "BEEF-vdW", "calculation": "Christoffel's equation for sound", "values": {"Debye temperature": 167}, "minus_measured": {"Debye temperature": -1}}, {"method": "optB86b-vdW, from the elastic constants", "program": "VASP 6.6.1", "structure_from": "optB86b-vdW", "calculation": "Christoffel's equation for sound", "values": {"Debye temperature": 171}, "minus_measured": {"Debye temperature": 3}}, {"method": "optB88-vdW, from the elastic constants", "program": "VASP 6.6.1", "structure_from": "optB88-vdW", "calculation": "Christoffel's equation for sound", "values": {"Debye temperature": 170}, "minus_measured": {"Debye temperature": 2}}, {"method": "PBE+D3, from the elastic constants", "program": "our DFT code", "structure_from": "PBE+D3", "calculation": "Christoffel's equation for sound", "values": {"Debye temperature": 175}, "minus_measured": {"Debye temperature": 7}, "vCPU_hours": 0.011, "longest_run": "Our DFT code, PBE+D3 relaxation in a fixed cell for the elastic constants (2 atoms, 7×7×7 k-mesh, 3 steps): 5 s on 4 vCPUs (Intel Xeon)"}, {"method": "rev-vdW-DF2, from the elastic constants", "program": "VASP 6.6.1", "structure_from": "rev-vdW-DF2", "calculation": "Christoffel's equation for sound", "values": {"Debye temperature": 171}, "minus_measured": {"Debye temperature": 3}}, {"method": "revPBE+D3, from the elastic constants", "program": "our DFT code", "structure_from": "revPBE+D3", "calculation": "Christoffel's equation for sound", "values": {"Debye temperature": 166}, "minus_measured": {"Debye temperature": -2}, "vCPU_hours": 0.013, "longest_run": "Our DFT code, revPBE+D3 relaxation in a fixed cell for the elastic constants (2 atoms, 7×7×7 k-mesh, 3 steps): 6 s on 4 vCPUs (Intel Xeon)"}, {"method": "rVV10, from the elastic constants", "program": "VASP 6.6.1", "structure_from": "rVV10", "calculation": "Christoffel's equation for sound", "values": {"Debye temperature": 170}, "minus_measured": {"Debye temperature": 2}}, {"method": "vdW-DF-cx, from the elastic constants", "program": "VASP 6.6.1", "structure_from": "vdW-DF-cx", "calculation": "Christoffel's equation for sound", "values": {"Debye temperature": 174}, "minus_measured": {"Debye temperature": 6}}, {"method": "vdW-DF2, from the elastic constants", "program": "VASP 6.6.1", "structure_from": "vdW-DF2", "calculation": "Christoffel's equation for sound", "values": {"Debye temperature": 156}, "minus_measured": {"Debye temperature": -12}}, {"method": "vdW-DF3-opt2, from the elastic constants", "program": "VASP 6.6.1", "structure_from": "vdW-DF3-opt2", "calculation": "Christoffel's equation for sound", "values": {"Debye temperature": 172}, "minus_measured": {"Debye temperature": 4}}], "meta-GGAs": [{"method": "LAK, from the elastic constants", "program": "VASP 6.6.1", "structure_from": "LAK", "calculation": "Christoffel's equation for sound", "values": {"Debye temperature": 174}, "minus_measured": {"Debye temperature": 6}}, {"method": "MS2, from the elastic constants", "program": "VASP 6.6.1", "structure_from": "MS2", "calculation": "Christoffel's equation for sound", "values": {"Debye temperature": 183}, "minus_measured": {"Debye temperature": 15}}, {"method": "OFR2, from the elastic constants", "program": "VASP 6.6.1", "structure_from": "OFR2", "calculation": "Christoffel's equation for sound", "values": {"Debye temperature": 181}, "minus_measured": {"Debye temperature": 13}}, {"method": "revTPSS, from the elastic constants", "program": "VASP 6.6.1", "structure_from": "revTPSS", "calculation": "Christoffel's equation for sound", "values": {"Debye temperature": 174}, "minus_measured": {"Debye temperature": 6}}, {"method": "r²SCAN+D3, from the elastic constants", "program": "our DFT code", "structure_from": "r²SCAN+D3", "calculation": "Christoffel's equation for sound", "values": {"Debye temperature": 180}, "minus_measured": {"Debye temperature": 12}, "vCPU_hours": 0.024, "longest_run": "Our DFT code, r²SCAN+D3 relaxation in a fixed cell for the elastic constants (2 atoms, 7×7×7 k-mesh, 3 steps): 11 s on 4 vCPUs (Intel Xeon)"}, {"method": "r²SCAN+D4, from the elastic constants", "program": "our DFT code", "structure_from": "r²SCAN+D4", "calculation": "Christoffel's equation for sound", "values": {"Debye temperature": 181}, "minus_measured": {"Debye temperature": 13}, "vCPU_hours": 0.03, "longest_run": "Our DFT code, r²SCAN+D4 relaxation in a fixed cell for the elastic constants (2 atoms, 7×7×7 k-mesh, 3 steps): 12 s on 4 vCPUs (Intel Xeon)"}, {"method": "r²SCAN+rVV10, from the elastic constants", "program": "our DFT code", "structure_from": "r²SCAN+rVV10", "calculation": "Christoffel's equation for sound", "values": {"Debye temperature": 179}, "minus_measured": {"Debye temperature": 11}, "vCPU_hours": 0.036, "longest_run": "Our DFT code, r²SCAN+rVV10 relaxation in a fixed cell for the elastic constants (2 atoms, 7×7×7 k-mesh, 3 steps): 16 s on 4 vCPUs (Intel Xeon)"}, {"method": "r²SCAN, from the elastic constants", "program": "our DFT code", "structure_from": "r²SCAN", "calculation": "Christoffel's equation for sound", "values": {"Debye temperature": 181}, "minus_measured": {"Debye temperature": 13}, "vCPU_hours": 0.027, "longest_run": "Our DFT code, r²SCAN relaxation in a fixed cell for the elastic constants (2 atoms, 7×7×7 k-mesh, 3 steps): 12 s on 4 vCPUs (Intel Xeon)"}, {"method": "r²SCAN, from the elastic constants", "program": "VASP 6.6.1", "structure_from": "r²SCAN", "calculation": "Christoffel's equation for sound", "values": {"Debye temperature": 184}, "minus_measured": {"Debye temperature": 16}}, {"method": "SCAN, from the elastic constants", "program": "VASP 6.6.1", "structure_from": "SCAN", "calculation": "Christoffel's equation for sound", "values": {"Debye temperature": 185}, "minus_measured": {"Debye temperature": 17}}], "hybrid functionals": [{"method": "B3LYP, from the polycrystal's moduli", "program": "our DFT code", "structure_from": "B3LYP", "calculation": "small strains in a hybrid", "notes": ["Our DFT code strained the relaxed crystal in B3LYP. Its stresses are corrected for a coarse k-mesh by runs of r²SCAN."], "values": {"Debye temperature": 174}, "minus_measured": {"Debye temperature": 6}, "vCPU_hours": 0.27, "longest_run": "Our DFT code, B3LYP relaxation in a fixed cell for the elastic constants (2 atoms, 5×5×5 k-mesh, 3 steps): 25 s on 16 vCPUs (Intel Xeon)"}, {"method": "HSE06+D3, from the polycrystal's moduli", "program": "our DFT code", "structure_from": "HSE06+D3", "calculation": "small strains in HSE06", "notes": ["Our DFT code strained the relaxed crystal in HSE06+D3. Its stresses are corrected for a coarse k-mesh by runs of r²SCAN+rVV10."], "values": {"Debye temperature": 175}, "minus_measured": {"Debye temperature": 7}, "vCPU_hours": 0.12, "longest_run": "Our DFT code, r²SCAN+rVV10 relaxation in a fixed cell for the elastic constants (2 atoms, 7×7×7 k-mesh, 3 steps): 16 s on 4 vCPUs (Intel Xeon)"}, {"method": "HSE06, from the polycrystal's moduli", "program": "our DFT code", "structure_from": "HSE06", "calculation": "small strains in HSE06", "notes": ["Our DFT code strained the relaxed crystal in HSE06. Its stresses are corrected for a coarse k-mesh by runs of r²SCAN."], "values": {"Debye temperature": 176}, "minus_measured": {"Debye temperature": 8}, "vCPU_hours": 0.17, "longest_run": "Our DFT code, HSE06 relaxation in a fixed cell for the elastic constants (2 atoms, 5×5×5 k-mesh, 2 steps): 15 s on 16 vCPUs (Intel Xeon)"}, {"method": "HSEsol, from the polycrystal's moduli", "program": "our DFT code", "structure_from": "HSEsol", "calculation": "small strains in a hybrid", "notes": ["Our DFT code strained the relaxed crystal in HSEsol. Its stresses are corrected for a coarse k-mesh by runs of r²SCAN."], "values": {"Debye temperature": 182}, "minus_measured": {"Debye temperature": 14}, "vCPU_hours": 0.19, "longest_run": "Our DFT code, r²SCAN relaxation in a fixed cell for the elastic constants (2 atoms, 7×7×7 k-mesh, 3 steps): 17 s on 4 vCPUs (AMD EPYC)"}, {"method": "PBE0, from the polycrystal's moduli", "program": "our DFT code", "structure_from": "PBE0", "calculation": "small strains in a hybrid", "notes": ["Our DFT code strained the relaxed crystal in PBE0. Its stresses are corrected for a coarse k-mesh by runs of r²SCAN."], "values": {"Debye temperature": 177}, "minus_measured": {"Debye temperature": 9}, "vCPU_hours": 0.2, "longest_run": "Our DFT code, r²SCAN relaxation in a fixed cell for the elastic constants (2 atoms, 7×7×7 k-mesh, 3 steps): 18 s on 4 vCPUs (AMD EPYC)"}, {"method": "r²SCAN0, from the polycrystal's moduli", "program": "our DFT code", "structure_from": "r²SCAN0", "calculation": "small strains in a hybrid", "notes": ["Our DFT code strained the relaxed crystal in r²SCAN0. Its stresses are corrected for a coarse k-mesh by runs of r²SCAN."], "values": {"Debye temperature": 177}, "minus_measured": {"Debye temperature": 9}, "vCPU_hours": 0.28, "longest_run": "Our DFT code, r²SCAN0 relaxation in a fixed cell for the elastic constants (2 atoms, 5×5×5 k-mesh, 2 steps): 26 s on 16 vCPUs (Intel Xeon)"}, {"method": "r²SCANh, from the polycrystal's moduli", "program": "our DFT code", "structure_from": "r²SCANh", "calculation": "small strains in a hybrid", "notes": ["Our DFT code strained the relaxed crystal in r²SCANh. Its stresses are corrected for a coarse k-mesh by runs of r²SCAN."], "values": {"Debye temperature": 181}, "minus_measured": {"Debye temperature": 13}, "vCPU_hours": 0.22, "longest_run": "Our DFT code, r²SCANh relaxation in a fixed cell for the elastic constants (2 atoms, 5×5×5 k-mesh, 1 step): 19 s on 16 vCPUs (AMD EPYC)"}]}}